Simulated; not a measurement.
{"formula": "GdAlO3", "space_group": "Pnma", "property": "magnetic order and moments", "units": {}, "notes": ["A real order can be non-collinear, or repeat over a longer distance than any of the few arrangements that are calculated.", "A calculated order is given here only by its sort, so an antiferromagnetic one may have another pattern than the measured one.", "The measured volume is a single paper's, mostly at room temperature, and other papers' can differ from it by 1 or 2%.", "The starting structure is a measured one from the Crystallography Open Database, with 20 atoms in the primitive cell.", "Each ground state has the lowest of a few collinear magnetic orders, which needn't be the real crystal's.", "A method without structure_from relaxed the crystal itself. Its time sums all of its runs on this crystal, with any search of magnetic orders. A method with structure_from starts from that ground state, whose runs its time leaves out, and so does one with relaxed_again_from, which then relaxes the crystal by its own method. Runs on elements and free atoms, which many crystals share, are mostly left out too. Machines differ, so like runs' times can differ severalfold. K-points are counted before symmetry."], "measured": [{"quantity": "magnetic order", "value": "antiferromagnetic", "conditions": "in a G-type pattern, down to 0.6 K, by magnetisation measurements, on a single crystal", "source": "Cashion et al., Journal of Applied Physics, 1968"}], "calculated": {"the local density approximation": [{"method": "LDA, among collinear orders", "program": "our DFT code", "values": {"magnetic order": "antiferromagnetic"}, "volume_above_measured_percent": -3.7, "vCPU_hours": 1.1, "longest_run": "Our DFT code, LDA single point (20 atoms, 200 k-points, spin-polarised): 1.9 min on 4 vCPUs (Intel Xeon)"}], "GGAs": [{"method": "AM05, among collinear orders", "program": "VASP 6.6.1", "values": {"magnetic order": "antiferromagnetic"}, "volume_above_measured_percent": -0.4}, {"method": "BLYP, among collinear orders", "program": "our DFT code", "values": {"magnetic order": "antiferromagnetic"}, "volume_above_measured_percent": 5.5, "vCPU_hours": 1.2, "longest_run": "Our DFT code, BLYP single point (40 atoms, 18 k-points, spin-polarised, light settings): 47 s on 4 vCPUs (Intel Xeon)"}, {"method": "PBE, among collinear orders", "program": "our DFT code", "values": {"magnetic order": "antiferromagnetic"}, "volume_above_measured_percent": 2.6, "vCPU_hours": 1.0, "longest_run": "Our DFT code, PBE single point (40 atoms, 16 k-points, spin-polarised, light settings): 44 s on 4 vCPUs (Intel Xeon)"}, {"method": "PBEsol, among collinear orders", "program": "our DFT code", "values": {"magnetic order": "antiferromagnetic"}, "volume_above_measured_percent": -0.7, "vCPU_hours": 1.4, "longest_run": "Our DFT code, PBEsol single point (20 atoms, 200 k-points, spin-polarised): 86 s on 4 vCPUs (Intel Xeon)"}, {"method": "revPBE, among collinear orders", "program": "our DFT code", "values": {"magnetic order": "antiferromagnetic"}, "volume_above_measured_percent": 4.6, "vCPU_hours": 1.5, "longest_run": "Our DFT code, revPBE single point (40 atoms, 18 k-points, spin-polarised, light settings): 57 s on 4 vCPUs (Intel Xeon)"}, {"method": "RPBE, among collinear orders", "program": "our DFT code", "values": {"magnetic order": "antiferromagnetic"}, "volume_above_measured_percent": 5.3, "vCPU_hours": 1.4, "longest_run": "Our DFT code, RPBE single point (40 atoms, 18 k-points, spin-polarised, light settings): 71 s on 4 vCPUs (Intel Xeon)"}], "GGAs with dispersion forces": [{"method": "BEEF-vdW, among collinear orders", "program": "VASP 6.6.1", "caution": "Some of these results are doubtful; see the notes after them.", "values": {"magnetic order": "antiferromagnetic"}, "volume_above_measured_percent": 3.5, "notes_on_the_results": {"notes": ["The order that is lowest in the list has no final run to set against this one, so the pattern of the opposed spins is in doubt."]}}, {"method": "optB86b-vdW, among collinear orders", "program": "VASP 6.6.1", "values": {"magnetic order": "antiferromagnetic"}, "volume_above_measured_percent": 0.7}, {"method": "optB88-vdW, among collinear orders", "program": "VASP 6.6.1", "values": {"magnetic order": "antiferromagnetic"}, "volume_above_measured_percent": 1.6}, {"method": "PBE+D3, among collinear orders", "program": "our DFT code", "values": {"magnetic order": "antiferromagnetic"}, "volume_above_measured_percent": 0.3, "vCPU_hours": 1.4, "longest_run": "Our DFT code, PBE+D3 single point (20 atoms, 200 k-points, spin-polarised): 2.3 min on 4 vCPUs (Intel Xeon)"}, {"method": "rev-vdW-DF2, among collinear orders", "program": "VASP 6.6.1", "values": {"magnetic order": "antiferromagnetic"}, "volume_above_measured_percent": 0.9}, {"method": "revPBE+D3, among collinear orders", "program": "our DFT code", "values": {"magnetic order": "antiferromagnetic"}, "volume_above_measured_percent": 0.0, "vCPU_hours": 1.3, "longest_run": "Our DFT code, revPBE+D3 single point (20 atoms, 200 k-points, spin-polarised): 1.8 min on 4 vCPUs (Intel Xeon)"}, {"method": "rVV10, among collinear orders", "program": "VASP 6.6.1", "values": {"magnetic order": "antiferromagnetic"}, "volume_above_measured_percent": 3.6}, {"method": "vdW-DF-cx, among collinear orders", "program": "VASP 6.6.1", "values": {"magnetic order": "antiferromagnetic"}, "volume_above_measured_percent": 0.0}, {"method": "vdW-DF2, among collinear orders", "program": "VASP 6.6.1", "caution": "Some of these results are doubtful; see the notes after them.", "values": {"magnetic order": "antiferromagnetic"}, "volume_above_measured_percent": 7.2, "notes_on_the_results": {"notes": ["The order that is lowest in the list has no final run to set against this one, so the pattern of the opposed spins is in doubt."]}}, {"method": "vdW-DF3-opt2, among collinear orders", "program": "VASP 6.6.1", "values": {"magnetic order": "antiferromagnetic"}, "volume_above_measured_percent": 0.5}], "meta-GGAs": [{"method": "LAK, among collinear orders", "program": "VASP 6.6.1", "values": {"magnetic order": "antiferromagnetic"}, "volume_above_measured_percent": 1.7}, {"method": "r²SCAN+D3, among collinear orders", "program": "our DFT code", "values": {"magnetic order": "antiferromagnetic"}, "volume_above_measured_percent": -1.2, "vCPU_hours": 2.2, "longest_run": "Our DFT code, r²SCAN+D3 single point with band energies (20 atoms, 200 k-points, bands at 81 k-points, spin-polarised): 81 s on 16 vCPUs (Intel Xeon)"}, {"method": "r²SCAN+D4, among collinear orders", "program": "our DFT code", "values": {"magnetic order": "antiferromagnetic"}, "volume_above_measured_percent": -0.9, "vCPU_hours": 2.7, "longest_run": "Our DFT code, r²SCAN+D4 single point (20 atoms, 200 k-points, spin-polarised): 91 s on 16 vCPUs (Intel Xeon)"}, {"method": "r²SCAN+rVV10, among collinear orders", "program": "our DFT code", "values": {"magnetic order": "antiferromagnetic"}, "volume_above_measured_percent": -1.0, "vCPU_hours": 2.9, "longest_run": "Our DFT code, r²SCAN+rVV10 single point with band energies (20 atoms, 200 k-points, bands at 18 k-points, spin-polarised): 90 s on 16 vCPUs (AMD EPYC)"}, {"method": "r²SCAN, among collinear orders", "program": "our DFT code", "values": {"magnetic order": "antiferromagnetic"}, "volume_above_measured_percent": -0.2, "vCPU_hours": 2.2, "longest_run": "Our DFT code, r²SCAN single point (20 atoms, 36 k-points, spin-polarised, light settings): 79 s on 4 vCPUs (Intel Xeon)"}, {"method": "r²SCAN, among collinear orders", "program": "VASP 6.6.1", "values": {"magnetic order": "antiferromagnetic"}, "volume_above_measured_percent": -0.3}], "hybrid functionals": [{"method": "B3LYP, among a few collinear orders from r²SCAN's search", "program": "our DFT code", "values": {"magnetic order": "antiferromagnetic"}, "volume_above_measured_percent": 2.3, "vCPU_hours": 9.5, "longest_run": "Our DFT code, B3LYP relaxation (20 atoms, 3×3×3 k-mesh, spin-polarised, 6 steps): 8.0 min on 16 vCPUs (Intel Xeon)"}, {"method": "HSE06+D3, among a few collinear orders from r²SCAN's search", "program": "our DFT code", "values": {"magnetic order": "antiferromagnetic"}, "volume_above_measured_percent": -3.1, "vCPU_hours": 10, "longest_run": "Our DFT code, HSE06+D3 relaxation (20 atoms, 3×3×3 k-mesh, spin-polarised, 6 steps): 16 min on 16 vCPUs (Intel Xeon)"}, {"method": "HSE06, among a few collinear orders from r²SCAN's search", "program": "our DFT code", "values": {"magnetic order": "antiferromagnetic"}, "volume_above_measured_percent": -0.3, "vCPU_hours": 7.0, "longest_run": "Our DFT code, HSE06 relaxation (20 atoms, 3×3×3 k-mesh, spin-polarised, 6 steps): 5.0 min on 16 vCPUs (AMD EPYC)"}, {"method": "HSEsol, among a few collinear orders from r²SCAN's search", "program": "our DFT code", "values": {"magnetic order": "antiferromagnetic"}, "volume_above_measured_percent": -2.4, "vCPU_hours": 6.6, "longest_run": "Our DFT code, HSEsol relaxation (20 atoms, 3×3×3 k-mesh, spin-polarised, 5 steps): 4.3 min on 16 vCPUs (AMD EPYC)"}, {"method": "PBE0, among a few collinear orders from r²SCAN's search", "program": "our DFT code", "values": {"magnetic order": "antiferromagnetic"}, "volume_above_measured_percent": -0.3, "vCPU_hours": 7.2, "longest_run": "Our DFT code, PBE0 relaxation (20 atoms, 3×3×3 k-mesh, spin-polarised, 6 steps): 6.7 min on 16 vCPUs (AMD EPYC)"}, {"method": "r²SCAN0, among a few collinear orders from r²SCAN's search", "program": "our DFT code", "values": {"magnetic order": "antiferromagnetic"}, "volume_above_measured_percent": -1.7, "vCPU_hours": 7.2, "longest_run": "Our DFT code, r²SCAN0 relaxation (20 atoms, 3×3×3 k-mesh, spin-polarised, 6 steps): 5.2 min on 16 vCPUs (AMD EPYC)"}, {"method": "r²SCANh, among a few collinear orders from r²SCAN's search", "program": "our DFT code", "values": {"magnetic order": "antiferromagnetic"}, "volume_above_measured_percent": -0.7, "vCPU_hours": 6.3, "longest_run": "Our DFT code, r²SCANh relaxation (20 atoms, 3×3×3 k-mesh, spin-polarised, 4 steps): 5.4 min on 16 vCPUs (Intel Xeon)"}]}, "without_a_value": [{"methods": ["SCAN in VASP"], "why": "Our set-up doesn't run it."}, {"methods": ["revTPSS in VASP"], "why": "Our set-up doesn't run it."}, {"methods": ["MS2 in VASP"], "why": "Our set-up doesn't run it."}, {"methods": ["OFR2 in VASP"], "why": "Our set-up doesn't run it."}]}